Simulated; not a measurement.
{"formula": "GdPd", "space_group": "Cmcm", "property": "formation and cohesive energy", "units": {"formation energy": "eV per atom", "cohesive energy": "eV per atom"}, "notes": ["A measured enthalpy of formation is usually for about 298 K, and from the elements in their standard states. It includes zero-point motion and the heat that the compound and its elements take up from 0 K, which a calculated formation energy leaves out.", "The measured volume is a single paper's, mostly at room temperature, and other papers' can differ from it by 1 or 2%.", "The starting structure is a measured one from the Crystallography Open Database, with 4 atoms in the primitive cell.", "Each ground state has the lowest of a few collinear magnetic orders, which needn't be the real crystal's.", "A method without structure_from relaxed the crystal itself. Its time sums all of its runs on this crystal, with any search of magnetic orders. A method with structure_from starts from that ground state, whose runs its time leaves out, and so does one with relaxed_again_from, which then relaxes the crystal by its own method. Runs on elements and free atoms, which many crystals share, are mostly left out too. Machines differ, so like runs' times can differ severalfold. K-points are counted before symmetry."], "measured": [{"quantity": "enthalpy of formation", "value": -0.856, "conditions": "by direct synthesis calorimetry, taken here to be of the form with space group Cmcm", "source": "Guo and Kleppa, Journal of Alloys and Compounds, 1995"}, {"quantity": "cohesive energy", "value": 4.88, "conditions": "as an enthalpy, which we made from the first enthalpy of formation above and the elements' measured enthalpies of atomisation at 298 K", "source": "for the elements, Li, A Compendium of Geochemistry, 2000, Table I-2, mostly from the NBS tables of 1982", "remark": "Vibrations, and the free atoms' spin–orbit coupling, usually put such a value below the cohesive energy that is calculated without them, most of all with light or with heavy elements."}], "calculated": {"learned potentials": [{"method": "MACE-MPA-0 (a learned potential that was trained on PBE), at its own relaxed structure and not DFT's", "program": "UPET 0.3.1; MACE 0.3.16; ASE 3.30", "values": {"formation energy": -0.883}, "minus_measured": {"formation energy": -0.027}, "vCPU_hours": 0.32, "longest_run": "The learned potentials MACE-MPA-0, PET-OMat and PET-OMATPES, relaxation in each (10 atoms): 31 s on 4 vCPUs (AMD EPYC)", "time_is_shared_with": ["PET-OMATPES", "PET-OMat"]}, {"method": "PET-OMat (a learned potential that was trained on PBE), at its own relaxed structure and not DFT's", "program": "UPET 0.3.1; MACE 0.3.16; ASE 3.30", "values": {"formation energy": -0.879}, "minus_measured": {"formation energy": -0.023}, "vCPU_hours": 0.32, "longest_run": "The learned potentials MACE-MPA-0, PET-OMat and PET-OMATPES, relaxation in each (10 atoms): 31 s on 4 vCPUs (AMD EPYC)", "time_is_shared_with": ["PET-OMATPES", "MACE-MPA-0"]}, {"method": "PET-OMATPES (a learned potential that was trained on r²SCAN), at its own relaxed structure and not DFT's", "program": "UPET 0.3.1; MACE 0.3.16; ASE 3.30", "values": {"formation energy": -0.877}, "minus_measured": {"formation energy": -0.021}, "vCPU_hours": 0.32, "longest_run": "The learned potentials MACE-MPA-0, PET-OMat and PET-OMATPES, relaxation in each (10 atoms): 31 s on 4 vCPUs (AMD EPYC)", "time_is_shared_with": ["PET-OMat", "MACE-MPA-0"]}], "the local density approximation": [{"method": "LDA", "program": "our DFT code", "notes": ["Its formation energy is from hcp Gd (space group P6_3/mmc, antiferromagnetic in LDA, unlike the real metal) and fcc Pd (space group Fm-3m).", "Its PAW files were made for PBE, and in tests two programs' LDA formation energies typically differed by 0.01 eV per atom, and by 0.02 in oxides."], "values": {"formation energy": -0.863}, "minus_measured": {"formation energy": -0.007}, "volume_above_measured_percent": -5.1, "magnetic_order": "antiferromagnetic", "vCPU_hours": 0.63, "longest_run": "Our DFT code, LDA single point with band energies (8 atoms, 1,280 k-points, bands at 388 k-points, spin-polarised): 41 s on 16 vCPUs (AMD EPYC)"}], "GGAs": [{"method": "AM05", "program": "VASP 6.6.1", "values": {"formation energy": -0.825}, "minus_measured": {"formation energy": 0.031}, "volume_above_measured_percent": -1.4, "magnetic_order": "antiferromagnetic, undecided", "notes_on_the_results": {"notes": ["Its formation energy is from hcp Gd (space group P6_3/mmc, antiferromagnetic in AM05, unlike the real metal) and fcc Pd (space group Fm-3m)."]}}, {"method": "BLYP", "program": "our DFT code", "values": {"formation energy": -0.996}, "minus_measured": {"formation energy": -0.14}, "volume_above_measured_percent": 9.3, "magnetic_order": "antiferromagnetic, undecided", "vCPU_hours": 0.53, "longest_run": "Our DFT code, BLYP relaxation (4 atoms, 2,160 k-points, spin-polarised, 6 steps): 37 s on 16 vCPUs (AMD EPYC)", "notes_on_the_results": {"notes": ["Its formation energy is from hcp Gd (space group P6_3/mmc, antiferromagnetic in BLYP, unlike the real metal) and fcc Pd (space group Fm-3m, ferromagnetic in BLYP, unlike the real metal)."]}}, {"method": "PBE", "program": "VASP 6.6.1", "values": {"formation energy": -0.869}, "minus_measured": {"formation energy": -0.013}, "volume_above_measured_percent": 4.2, "magnetic_order": "antiferromagnetic, undecided", "notes_on_the_results": {"notes": ["Its formation energy is from hcp Gd (space group P6_3/mmc, antiferromagnetic in PBE, unlike the real metal) and fcc Pd (space group Fm-3m, ferromagnetic in PBE, unlike the real metal)."]}}, {"method": "PBE", "program": "our DFT code", "notes": ["Its formation energy is from hcp Gd (space group P6_3/mmc, antiferromagnetic in PBE, unlike the real metal) and fcc Pd (space group Fm-3m)."], "values": {"formation energy": -0.868}, "minus_measured": {"formation energy": -0.012}, "volume_above_measured_percent": 3.8, "magnetic_order": "antiferromagnetic", "vCPU_hours": 0.87, "longest_run": "Our DFT code, PBE relaxation (4 atoms, 2,400 k-points, spin-polarised, 6 steps): 38 s on 16 vCPUs (AMD EPYC)"}, {"method": "PBEsol", "program": "our DFT code", "notes": ["Its formation energy is from hcp Gd (space group P6_3/mmc, antiferromagnetic in PBEsol, unlike the real metal) and fcc Pd (space group Fm-3m)."], "values": {"formation energy": -0.847}, "minus_measured": {"formation energy": 0.009}, "volume_above_measured_percent": -1.6, "magnetic_order": "antiferromagnetic", "vCPU_hours": 0.62, "longest_run": "Our DFT code, PBEsol single point with band energies (8 atoms, 1,280 k-points, bands at 360 k-points, spin-polarised): 42 s on 16 vCPUs (AMD EPYC)"}, {"method": "PBEsol", "program": "VASP 6.6.1", "values": {"formation energy": -0.85}, "minus_measured": {"formation energy": 0.006}, "volume_above_measured_percent": -1.7, "magnetic_order": "antiferromagnetic", "notes_on_the_results": {"notes": ["Its formation energy is from hcp Gd (space group P6_3/mmc, antiferromagnetic in PBEsol, unlike the real metal) and fcc Pd (space group Fm-3m, ferromagnetic in PBEsol, unlike the real metal)."]}}, {"method": "revPBE", "program": "our DFT code", "values": {"formation energy": -0.865}, "minus_measured": {"formation energy": -0.009}, "volume_above_measured_percent": 6.4, "magnetic_order": "antiferromagnetic, undecided", "vCPU_hours": 0.62, "longest_run": "Our DFT code, revPBE single point with band energies (8 atoms, 1,080 k-points, bands at 335 k-points, spin-polarised): 33 s on 16 vCPUs (AMD EPYC)", "notes_on_the_results": {"notes": ["Its formation energy is from ferromagnetic hcp Gd (space group P6_3/mmc) and fcc Pd (space group Fm-3m, ferromagnetic in revPBE, unlike the real metal)."]}}, {"method": "RPBE", "program": "our DFT code", "values": {"formation energy": -0.862}, "minus_measured": {"formation energy": -0.006}, "volume_above_measured_percent": 7.5, "magnetic_order": "antiferromagnetic, undecided", "vCPU_hours": 0.75, "longest_run": "Our DFT code, RPBE relaxation (8 atoms, 1,080 k-points, spin-polarised, 5 steps): 59 s on 16 vCPUs (AMD EPYC)", "notes_on_the_results": {"notes": ["Its formation energy is from ferromagnetic hcp Gd (space group P6_3/mmc) and fcc Pd (space group Fm-3m, ferromagnetic in RPBE, unlike the real metal)."]}}], "GGAs with dispersion forces": [{"method": "BEEF-vdW", "program": "VASP 6.6.1", "values": {"formation energy": -0.865}, "minus_measured": {"formation energy": -0.009}, "volume_above_measured_percent": 6.6, "magnetic_order": "antiferromagnetic, undecided", "notes_on_the_results": {"notes": ["Its formation energy is from hcp Gd (space group P6_3/mmc, antiferromagnetic in BEEF-vdW, unlike the real metal) and fcc Pd (space group Fm-3m, ferromagnetic in BEEF-vdW, unlike the real metal)."]}}, {"method": "optB86b-vdW", "program": "VASP 6.6.1", "values": {"formation energy": -0.881}, "minus_measured": {"formation energy": -0.025}, "volume_above_measured_percent": 0.5, "magnetic_order": "antiferromagnetic, undecided", "notes_on_the_results": {"notes": ["Its formation energy is from hcp Gd (space group P6_3/mmc, antiferromagnetic in optB86b-vdW, unlike the real metal) and fcc Pd (space group Fm-3m, ferromagnetic in optB86b-vdW, unlike the real metal)."]}}, {"method": "optB88-vdW", "program": "VASP 6.6.1", "values": {"formation energy": -0.928}, "minus_measured": {"formation energy": -0.072}, "volume_above_measured_percent": 2.6, "magnetic_order": "antiferromagnetic, undecided", "notes_on_the_results": {"notes": ["Its formation energy is from hcp Gd (space group P6_3/mmc, antiferromagnetic in optB88-vdW, unlike the real metal) and fcc Pd (space group Fm-3m, ferromagnetic in optB88-vdW, unlike the real metal)."]}}, {"method": "PBE+D3", "program": "our DFT code", "values": {"formation energy": -0.844}, "minus_measured": {"formation energy": 0.012}, "volume_above_measured_percent": -1.1, "magnetic_order": "antiferromagnetic", "vCPU_hours": 0.53, "longest_run": "Our DFT code, PBE+D3 single point with band energies (8 atoms, 1,280 k-points, bands at 378 k-points, spin-polarised): 28 s on 16 vCPUs (AMD EPYC)", "notes_on_the_results": {"notes": ["Its formation energy is from hcp Gd (space group P6_3/mmc, antiferromagnetic in PBE+D3, unlike the real metal) and fcc Pd (space group Fm-3m)."]}}, {"method": "rev-vdW-DF2", "program": "VASP 6.6.1", "values": {"formation energy": -0.888}, "minus_measured": {"formation energy": -0.032}, "volume_above_measured_percent": 1.2, "magnetic_order": "antiferromagnetic, undecided", "notes_on_the_results": {"notes": ["Its formation energy is from hcp Gd (space group P6_3/mmc, antiferromagnetic in rev-vdW-DF2, unlike the real metal) and fcc Pd (space group Fm-3m, ferromagnetic in rev-vdW-DF2, unlike the real metal)."]}}, {"method": "revPBE+D3", "program": "our DFT code", "values": {"formation energy": -0.812}, "minus_measured": {"formation energy": 0.044}, "volume_above_measured_percent": -3.0, "magnetic_order": "antiferromagnetic", "vCPU_hours": 1.0, "longest_run": "Our DFT code, revPBE+D3 single point (8 atoms, 1,280 k-points, spin-polarised): 77 s on 16 vCPUs (AMD EPYC)", "notes_on_the_results": {"notes": ["Its formation energy is from hcp Gd (space group P6_3/mmc, antiferromagnetic in revPBE+D3, unlike the real metal) and fcc Pd (space group Fm-3m)."]}}, {"method": "rVV10", "program": "VASP 6.6.1", "values": {"formation energy": -0.881}, "minus_measured": {"formation energy": -0.025}, "volume_above_measured_percent": 5.1, "magnetic_order": "antiferromagnetic, undecided", "notes_on_the_results": {"notes": ["Its formation energy is from hcp Gd (space group P6_3/mmc, antiferromagnetic in rVV10, unlike the real metal) and fcc Pd (space group Fm-3m, ferromagnetic in rVV10, unlike the real metal)."]}}, {"method": "vdW-DF-cx", "program": "VASP 6.6.1", "values": {"formation energy": -0.863}, "minus_measured": {"formation energy": -0.007}, "volume_above_measured_percent": -1.1, "magnetic_order": "antiferromagnetic", "notes_on_the_results": {"notes": ["Its formation energy is from hcp Gd (space group P6_3/mmc, antiferromagnetic in vdW-DF-cx, unlike the real metal) and fcc Pd (space group Fm-3m)."]}}, {"method": "vdW-DF2", "program": "VASP 6.6.1", "values": {"formation energy": -0.981}, "minus_measured": {"formation energy": -0.125}, "volume_above_measured_percent": 12.9, "magnetic_order": "antiferromagnetic, undecided", "notes_on_the_results": {"notes": ["Its formation energy is from hcp Gd (space group P6_3/mmc, antiferromagnetic in vdW-DF2, unlike the real metal) and fcc Pd (space group Fm-3m, ferromagnetic in vdW-DF2, unlike the real metal)."]}}, {"method": "vdW-DF3-opt2", "program": "VASP 6.6.1", "values": {"formation energy": -0.887}, "minus_measured": {"formation energy": -0.031}, "volume_above_measured_percent": 0.7, "magnetic_order": "antiferromagnetic, undecided", "notes_on_the_results": {"notes": ["Its formation energy is from hcp Gd (space group P6_3/mmc, antiferromagnetic in vdW-DF3-opt2, unlike the real metal) and fcc Pd (space group Fm-3m, ferromagnetic in vdW-DF3-opt2, unlike the real metal)."]}}, {"method": "BEEF-vdW, with its ensemble's spread", "program": "VASP 6.6.1", "relaxed_again_from": "r²SCAN", "magnetic_order_of_its_ground_state": "ferromagnetic, undecided", "uncertainty_of_the_calculation": {"formation energy": 0.12}, "values": {"formation energy": -0.864}, "minus_measured": {"formation energy": -0.008}}], "meta-GGAs": [{"method": "LAK", "program": "VASP 6.6.1", "values": {"formation energy": -0.736}, "minus_measured": {"formation energy": 0.12}, "volume_above_measured_percent": 8.7, "magnetic_order": "ferromagnetic", "notes_on_the_results": {"notes": ["Its formation energy is from ferromagnetic hcp Gd (space group P6_3/mmc) and fcc Pd (space group Fm-3m, ferromagnetic in LAK, unlike the real metal)."]}}, {"method": "r²SCAN", "program": "our DFT code", "values": {"formation energy": -0.85, "cohesive energy": 4.91}, "minus_measured": {"formation energy": 0.006, "cohesive energy": 0.03}, "volume_above_measured_percent": 2.0, "magnetic_order": "ferromagnetic, undecided", "vCPU_hours": 0.99, "longest_run": "Our DFT code, r²SCAN relaxation (8 atoms, 1,280 k-points, spin-polarised, 4 steps): 66 s on 16 vCPUs (AMD EPYC)", "notes_on_the_results": {"notes": ["Its formation energy is from ferromagnetic hcp Gd (space group P6_3/mmc) and fcc Pd (space group Fm-3m, ferromagnetic in r²SCAN, unlike the real metal; the moments lower it by about 10 meV per atom)."]}}, {"method": "r²SCAN", "program": "VASP 6.6.1", "values": {"formation energy": -0.853, "cohesive energy": 4.91}, "minus_measured": {"formation energy": 0.003, "cohesive energy": 0.03}, "volume_above_measured_percent": 2.0, "magnetic_order": "ferromagnetic, undecided", "notes_on_the_results": {"notes": ["Its formation energy is from ferromagnetic hcp Gd (space group P6_3/mmc) and fcc Pd (space group Fm-3m, ferromagnetic in r²SCAN, unlike the real metal; the moments lower it by about 10 meV per atom)."]}}, {"method": "r²SCAN", "program": "ABINIT 10.8.3", "values": {"formation energy": -0.839}, "minus_measured": {"formation energy": 0.017}, "volume_above_measured_percent": 2.9, "magnetic_order": "ferromagnetic, undecided", "notes_on_the_results": {"notes": ["Its formation energy is from ferromagnetic hcp Gd (space group P6_3/mmc) and fcc Pd (space group Fm-3m, ferromagnetic in r²SCAN, unlike the real metal; the moments lower it by about 10 meV per atom)."]}}, {"method": "r²SCAN+D3", "program": "our DFT code", "values": {"formation energy": -0.844}, "minus_measured": {"formation energy": 0.012}, "volume_above_measured_percent": -0.2, "magnetic_order": "ferromagnetic, undecided", "vCPU_hours": 0.87, "longest_run": "Our DFT code, r²SCAN+D3 single point (8 atoms, 1,280 k-points, spin-polarised): 38 s on 16 vCPUs (AMD EPYC)", "notes_on_the_results": {"notes": ["Its formation energy is from ferromagnetic hcp Gd (space group P6_3/mmc) and fcc Pd (space group Fm-3m, ferromagnetic in r²SCAN+D3, unlike the real metal; the moments lower it by about 10 meV per atom)."]}}, {"method": "r²SCAN+D4", "program": "our DFT code", "values": {"formation energy": -0.843}, "minus_measured": {"formation energy": 0.013}, "volume_above_measured_percent": 1.0, "magnetic_order": "ferromagnetic, undecided", "vCPU_hours": 0.84, "longest_run": "Our DFT code, r²SCAN+D4 relaxation (8 atoms, 1,280 k-points, spin-polarised, 4 steps): 40 s on 16 vCPUs (AMD EPYC)", "notes_on_the_results": {"notes": ["Its formation energy is from ferromagnetic hcp Gd (space group P6_3/mmc) and fcc Pd (space group Fm-3m, ferromagnetic in r²SCAN+D4, unlike the real metal; the moments lower it by about 10 meV per atom)."]}}, {"method": "r²SCAN+rVV10", "program": "our DFT code", "values": {"formation energy": -0.839, "cohesive energy": 5.21}, "minus_measured": {"formation energy": 0.017, "cohesive energy": 0.33}, "volume_above_measured_percent": 0.3, "magnetic_order": "ferromagnetic, undecided", "vCPU_hours": 0.9, "longest_run": "Our DFT code, r²SCAN+rVV10 relaxation (8 atoms, 1,280 k-points, spin-polarised, 5 steps): 40 s on 16 vCPUs (AMD EPYC)", "notes_on_the_results": {"notes": ["Its formation energy is from ferromagnetic hcp Gd (space group P6_3/mmc) and fcc Pd (space group Fm-3m, ferromagnetic in r²SCAN+rVV10, unlike the real metal; the moments lower it by about 10 meV per atom)."]}}], "hybrid functionals": [{"method": "B3LYP", "program": "our DFT code", "values": {"formation energy": -1.057}, "minus_measured": {"formation energy": -0.201}, "volume_above_measured_percent": 7.0, "magnetic_order": "ferromagnetic, undecided", "vCPU_hours": 22, "longest_run": "Our DFT code, B3LYP relaxation (8 atoms, 144 k-points, spin-polarised, 7 steps): 45 min on 16 vCPUs (AMD EPYC)", "notes_on_the_results": {"notes": ["Its formation energy is from ferromagnetic hcp Gd (space group P6_3/mmc) and fcc Pd (space group Fm-3m, ferromagnetic in the lowest state that our search found in B3LYP, unlike the real metal)."]}}, {"method": "HSE06", "program": "our DFT code", "values": {"formation energy": -0.926}, "minus_measured": {"formation energy": -0.07}, "volume_above_measured_percent": 3.3, "magnetic_order": "ferromagnetic, undecided", "vCPU_hours": 18, "longest_run": "Our DFT code, HSE06 relaxation (8 atoms, 144 k-points, spin-polarised, 5 steps): 32 min on 16 vCPUs (AMD EPYC)", "notes_on_the_results": {"notes": ["Its formation energy is from ferromagnetic hcp Gd (space group P6_3/mmc) and fcc Pd (space group Fm-3m, ferromagnetic in the lowest state that our search found in HSE06, unlike the real metal; the moments lower it by about 50 meV per atom)."]}}, {"method": "HSE06+D3", "program": "our DFT code", "values": {"formation energy": -0.929}, "minus_measured": {"formation energy": -0.073}, "volume_above_measured_percent": -3.4, "magnetic_order": "ferromagnetic, undecided", "vCPU_hours": 21, "longest_run": "Our DFT code, HSE06+D3 relaxation (8 atoms, 144 k-points, spin-polarised, 9 steps): 48 min on 16 vCPUs (AMD EPYC)", "notes_on_the_results": {"notes": ["Its formation energy is from ferromagnetic hcp Gd (space group P6_3/mmc) and fcc Pd (space group Fm-3m, ferromagnetic in the lowest state that our search found in HSE06+D3, unlike the real metal; the moments lower it by about 50 meV per atom)."]}}, {"method": "HSEsol", "program": "our DFT code", "values": {"formation energy": -0.932}, "minus_measured": {"formation energy": -0.076}, "volume_above_measured_percent": -0.4, "magnetic_order": "ferromagnetic, undecided", "vCPU_hours": 13, "longest_run": "Our DFT code, HSEsol relaxation (8 atoms, 144 k-points, spin-polarised, 6 steps): 25 min on 16 vCPUs (AMD EPYC)", "notes_on_the_results": {"notes": ["Its formation energy is from ferromagnetic hcp Gd (space group P6_3/mmc) and fcc Pd (space group Fm-3m, ferromagnetic in the lowest state that our search found in HSEsol, unlike the real metal)."]}}, {"method": "PBE0", "program": "our DFT code", "values": {"formation energy": -0.931}, "minus_measured": {"formation energy": -0.075}, "volume_above_measured_percent": 3.5, "magnetic_order": "ferromagnetic, undecided", "vCPU_hours": 21, "longest_run": "Our DFT code, PBE0 relaxation (8 atoms, 144 k-points, spin-polarised, 5 steps): 35 min on 16 vCPUs (AMD EPYC)", "notes_on_the_results": {"notes": ["Its formation energy is from ferromagnetic hcp Gd (space group P6_3/mmc) and fcc Pd (space group Fm-3m, ferromagnetic in the lowest state that our search found in PBE0, unlike the real metal)."]}}, {"method": "r²SCAN0", "program": "our DFT code", "values": {"formation energy": -0.92}, "minus_measured": {"formation energy": -0.064}, "volume_above_measured_percent": 2.6, "magnetic_order": "ferromagnetic, undecided", "vCPU_hours": 24, "longest_run": "Our DFT code, r²SCAN0 relaxation (8 atoms, 144 k-points, spin-polarised, 5 steps): 38 min on 16 vCPUs (AMD EPYC)", "notes_on_the_results": {"notes": ["Its formation energy is from hcp Gd (space group P6_3/mmc, antiferromagnetic in the lowest state that our search found in r²SCAN0, unlike the real metal) and fcc Pd (space group Fm-3m, ferromagnetic in the lowest state that our search found in r²SCAN0, unlike the real metal)."]}}, {"method": "r²SCANh", "program": "our DFT code", "values": {"formation energy": -0.878}, "minus_measured": {"formation energy": -0.022}, "volume_above_measured_percent": 2.3, "magnetic_order": "ferromagnetic, undecided", "vCPU_hours": 12, "longest_run": "Our DFT code, r²SCANh relaxation (8 atoms, 144 k-points, spin-polarised, 4 steps): 17 min on 16 vCPUs (AMD EPYC)", "notes_on_the_results": {"notes": ["Its formation energy is from ferromagnetic hcp Gd (space group P6_3/mmc) and fcc Pd (space group Fm-3m, ferromagnetic in the lowest state that our search found in r²SCANh, unlike the real metal)."]}}], "the RPA": [{"method": "RPA", "program": "VASP 6.6.1", "structure_from": "r²SCAN", "magnetic_order_of_its_ground_state": "ferromagnetic, undecided", "uncertainty_of_the_calculation": {"formation energy": 0.07}, "notes": ["In our two tests on magnetic alloys the RPA was no surer than r²SCAN: both came within 0.02 eV per atom of CoPt's measured formation enthalpy, and bound FePt about 0.1 too strongly.", "The RPA's orbitals, r²SCAN's and not PBEsol's, were chosen here partly because they matched measured energies and volumes slightly better, in tests that may have included this crystal."], "values": {"formation energy": -0.88}, "minus_measured": {"formation energy": -0.02}}]}, "without_a_value": [{"methods": ["SCAN in VASP"], "why": "Our set-up doesn't run it."}, {"methods": ["revTPSS in VASP"], "why": "Our set-up doesn't run it."}, {"methods": ["MS2 in VASP"], "why": "Our set-up doesn't run it."}, {"methods": ["r²SCAN-L in VASP"], "why": "Our set-up doesn't run it."}, {"methods": ["OFR2 in VASP"], "why": "Our set-up doesn't run it."}, {"methods": ["AFQMC on cohesion, on r²SCAN in our DFT code"], "why": "Our set-up doesn't run it: This set-up of AFQMC has no energy for a free atom of Pd."}, {"methods": ["diffusion Monte Carlo on cohesion, on r²SCAN in our DFT code"], "why": "Our set-up doesn't run it: This tool has no energy for a free atom of Gd."}]}